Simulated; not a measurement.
{"formula": "Nb3Ge", "space_group": "Pm-3n", "property": "Sommerfeld coefficient", "units": {"Sommerfeld coefficient": "mJ/(mol K²)"}, "notes": ["A measured coefficient includes the enhancement of the electrons' mass by phonons and by spin fluctuations.", "A value from a ground state's bands leaves out spin–orbit coupling.", "The starting structure is a calculated one from the Materials Project, with 8 atoms in the primitive cell.", "Each ground state has the lowest of a few collinear magnetic orders, which needn't be the real crystal's.", "A method without structure_from relaxed the crystal itself. Its time sums all of its runs on this crystal, with any search of magnetic orders. A method with structure_from starts from that ground state, whose runs its time leaves out, and so does one with relaxed_again_from, which then relaxes the crystal by its own method. Runs on elements and free atoms, which many crystals share, are mostly left out too. Machines differ, so like runs' times can differ severalfold. K-points are counted before symmetry."], "measured": [{"quantity": "Sommerfeld coefficient", "value": 30.3, "conditions": "by heat capacity", "source": "quoted by Stewart, arXiv:1505.06393, 2015"}], "calculated": {"the local density approximation": [{"method": "LDA's bands alone, averaged over about 0.1 eV", "program": "our DFT code", "values": {"Sommerfeld coefficient": 15.4}, "minus_measured": {"Sommerfeld coefficient": -14.9}, "magnetic_order": "none", "vCPU_hours": 0.18, "longest_run": "Our DFT code, LDA single point (16 atoms, 128 k-points, spin-polarised, light settings): 29 s on 4 vCPUs (Intel Xeon)"}], "GGAs": [{"method": "AM05's bands alone, averaged over about 0.1 eV", "program": "VASP 6.6.1", "values": {"Sommerfeld coefficient": 15.7}, "minus_measured": {"Sommerfeld coefficient": -14.6}, "magnetic_order": "none"}, {"method": "BLYP's bands alone, averaged over about 0.1 eV", "program": "our DFT code", "values": {"Sommerfeld coefficient": 17.9}, "minus_measured": {"Sommerfeld coefficient": -12.4}, "magnetic_order": "none", "vCPU_hours": 0.19, "longest_run": "Our DFT code, BLYP single point (16 atoms, 128 k-points, spin-polarised, light settings): 25 s on 4 vCPUs (Intel Xeon)"}, {"method": "PBE's bands alone, averaged over about 0.1 eV", "program": "our DFT code", "values": {"Sommerfeld coefficient": 16.5}, "minus_measured": {"Sommerfeld coefficient": -13.8}, "magnetic_order": "none", "vCPU_hours": 0.19, "longest_run": "Our DFT code, PBE single point (16 atoms, 128 k-points, spin-polarised, light settings): 30 s on 4 vCPUs (Intel Xeon)"}, {"method": "PBEsol's bands alone, averaged over about 0.1 eV", "program": "our DFT code", "values": {"Sommerfeld coefficient": 15.7}, "minus_measured": {"Sommerfeld coefficient": -14.6}, "magnetic_order": "none", "vCPU_hours": 0.17, "longest_run": "Our DFT code, PBEsol single point (16 atoms, 128 k-points, spin-polarised, light settings): 24 s on 4 vCPUs (Intel Xeon)"}, {"method": "revPBE's bands alone, averaged over about 0.1 eV", "program": "our DFT code", "values": {"Sommerfeld coefficient": 16.7}, "minus_measured": {"Sommerfeld coefficient": -13.6}, "magnetic_order": "none", "vCPU_hours": 0.2, "longest_run": "Our DFT code, revPBE single point (16 atoms, 128 k-points, spin-polarised, light settings): 24 s on 4 vCPUs (Intel Xeon)"}, {"method": "RPBE's bands alone, averaged over about 0.1 eV", "program": "our DFT code", "values": {"Sommerfeld coefficient": 16.8}, "minus_measured": {"Sommerfeld coefficient": -13.5}, "magnetic_order": "none", "vCPU_hours": 0.19, "longest_run": "Our DFT code, RPBE single point (16 atoms, 128 k-points, spin-polarised, light settings): 25 s on 4 vCPUs (Intel Xeon)"}], "GGAs with dispersion forces": [{"method": "BEEF-vdW's bands alone, averaged over about 0.1 eV", "program": "VASP 6.6.1", "values": {"Sommerfeld coefficient": 16.9}, "minus_measured": {"Sommerfeld coefficient": -13.4}, "magnetic_order": "none"}, {"method": "optB86b-vdW's bands alone, averaged over about 0.1 eV", "program": "VASP 6.6.1", "values": {"Sommerfeld coefficient": 16.4}, "minus_measured": {"Sommerfeld coefficient": -13.9}, "magnetic_order": "none"}, {"method": "optB88-vdW's bands alone, averaged over about 0.1 eV", "program": "VASP 6.6.1", "values": {"Sommerfeld coefficient": 17.0}, "minus_measured": {"Sommerfeld coefficient": -13.3}, "magnetic_order": "none"}, {"method": "PBE+D3's bands alone, averaged over about 0.1 eV", "program": "our DFT code", "values": {"Sommerfeld coefficient": 15.7}, "minus_measured": {"Sommerfeld coefficient": -14.6}, "magnetic_order": "none", "vCPU_hours": 0.19, "longest_run": "Our DFT code, PBE+D3 single point (16 atoms, 128 k-points, spin-polarised, light settings): 25 s on 4 vCPUs (Intel Xeon)"}, {"method": "rev-vdW-DF2's bands alone, averaged over about 0.1 eV", "program": "VASP 6.6.1", "values": {"Sommerfeld coefficient": 16.5}, "minus_measured": {"Sommerfeld coefficient": -13.8}, "magnetic_order": "none"}, {"method": "revPBE+D3's bands alone, averaged over about 0.1 eV", "program": "our DFT code", "values": {"Sommerfeld coefficient": 15.1}, "minus_measured": {"Sommerfeld coefficient": -15.2}, "magnetic_order": "none", "vCPU_hours": 0.21, "longest_run": "Our DFT code, revPBE+D3 single point (16 atoms, 128 k-points, spin-polarised, light settings): 29 s on 4 vCPUs (Intel Xeon)"}, {"method": "rVV10's bands alone, averaged over about 0.1 eV", "program": "VASP 6.6.1", "values": {"Sommerfeld coefficient": 16.9}, "minus_measured": {"Sommerfeld coefficient": -13.4}, "magnetic_order": "none"}, {"method": "vdW-DF-cx's bands alone, averaged over about 0.1 eV", "program": "VASP 6.6.1", "values": {"Sommerfeld coefficient": 16.1}, "minus_measured": {"Sommerfeld coefficient": -14.2}, "magnetic_order": "none"}, {"method": "vdW-DF2's bands alone, averaged over about 0.1 eV", "program": "VASP 6.6.1", "values": {"Sommerfeld coefficient": 18.1}, "minus_measured": {"Sommerfeld coefficient": -12.2}, "magnetic_order": "none"}, {"method": "vdW-DF3-opt2's bands alone, averaged over about 0.1 eV", "program": "VASP 6.6.1", "values": {"Sommerfeld coefficient": 16.5}, "minus_measured": {"Sommerfeld coefficient": -13.8}, "magnetic_order": "none"}], "meta-GGAs": [{"method": "LAK's bands alone, averaged over about 0.1 eV", "program": "VASP 6.6.1", "qualified_as": {"Sommerfeld coefficient": "in its own ferromagnetic order"}, "values": {"Sommerfeld coefficient": 10.1}, "minus_measured": {"Sommerfeld coefficient": -20.2}, "magnetic_order": "ferromagnetic, too faint to trust"}, {"method": "MS2's bands alone, averaged over about 0.1 eV", "program": "VASP 6.6.1", "values": {"Sommerfeld coefficient": 15.6}, "minus_measured": {"Sommerfeld coefficient": -14.7}, "magnetic_order": "none"}, {"method": "OFR2's bands alone, averaged over about 0.1 eV", "program": "VASP 6.6.1", "values": {"Sommerfeld coefficient": 16.0}, "minus_measured": {"Sommerfeld coefficient": -14.3}, "magnetic_order": "none"}, {"method": "revTPSS's bands alone, averaged over about 0.1 eV", "program": "VASP 6.6.1", "values": {"Sommerfeld coefficient": 15.7}, "minus_measured": {"Sommerfeld coefficient": -14.6}, "magnetic_order": "none"}, {"method": "r²SCAN's bands alone, averaged over about 0.1 eV", "program": "our DFT code", "qualified_as": {"Sommerfeld coefficient": "in its own ferromagnetic order"}, "values": {"Sommerfeld coefficient": 12.6}, "minus_measured": {"Sommerfeld coefficient": -17.7}, "magnetic_order": "ferromagnetic, undecided", "vCPU_hours": 0.37, "longest_run": "Our DFT code, r²SCAN single point (16 atoms, 128 k-points, spin-polarised, light settings): 34 s on 4 vCPUs (Intel Xeon)"}, {"method": "r²SCAN's bands alone, averaged over about 0.1 eV", "program": "VASP 6.6.1", "qualified_as": {"Sommerfeld coefficient": "in its own ferromagnetic order"}, "values": {"Sommerfeld coefficient": 12.5}, "minus_measured": {"Sommerfeld coefficient": -17.8}, "magnetic_order": "ferromagnetic, undecided"}, {"method": "r²SCAN+D3's bands alone, averaged over about 0.1 eV", "program": "our DFT code", "qualified_as": {"Sommerfeld coefficient": "in its own ferromagnetic order"}, "values": {"Sommerfeld coefficient": 12.6}, "minus_measured": {"Sommerfeld coefficient": -17.7}, "magnetic_order": "ferromagnetic, undecided", "vCPU_hours": 0.33, "longest_run": "Our DFT code, r²SCAN+D3 single point (16 atoms, 128 k-points, spin-polarised, light settings): 30 s on 4 vCPUs (Intel Xeon)"}, {"method": "r²SCAN+D4's bands alone, averaged over about 0.1 eV", "program": "our DFT code", "qualified_as": {"Sommerfeld coefficient": "in its own ferromagnetic order"}, "values": {"Sommerfeld coefficient": 12.6}, "minus_measured": {"Sommerfeld coefficient": -17.7}, "magnetic_order": "ferromagnetic, undecided", "vCPU_hours": 0.3, "longest_run": "Our DFT code, r²SCAN+D4 single point (16 atoms, 128 k-points, spin-polarised, light settings): 36 s on 4 vCPUs (Intel Xeon)"}, {"method": "r²SCAN+rVV10's bands alone, averaged over about 0.1 eV", "program": "our DFT code", "qualified_as": {"Sommerfeld coefficient": "in its own ferromagnetic order"}, "values": {"Sommerfeld coefficient": 12.6}, "minus_measured": {"Sommerfeld coefficient": -17.7}, "magnetic_order": "ferromagnetic, undecided", "vCPU_hours": 0.43, "longest_run": "Our DFT code, r²SCAN+rVV10 single point (8 atoms, 686 k-points, spin-polarised): 24 s on 4 vCPUs (Intel Xeon)"}, {"method": "SCAN's bands alone, averaged over about 0.1 eV", "program": "VASP 6.6.1", "values": {"Sommerfeld coefficient": 14.7}, "minus_measured": {"Sommerfeld coefficient": -15.6}, "magnetic_order": "none"}]}}